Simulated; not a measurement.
{"formula": "Sn2S3", "space_group": "Pnma", "property": "cell", "units": {"volume": "Å³ per atom", "a": "Å", "b": "Å", "c": "Å"}, "notes": ["The measured volume is a single paper's, mostly at room temperature, and other papers' can differ from it by 1 or 2%.", "A calculated cell leaves out zero-point and thermal expansion, unless its method names them.", "The starting structure is a measured one from the Crystallography Open Database, with 20 atoms in the primitive cell.", "A method without structure_from relaxed the crystal itself. Its time sums all of its runs on this crystal, with any search of magnetic orders. A method with structure_from starts from that ground state, whose runs its time leaves out, and so does one with relaxed_again_from, which then relaxes the crystal by its own method. Runs on elements and free atoms, which many crystals share, are mostly left out too. Machines differ, so like runs' times can differ severalfold. K-points are counted before symmetry."], "notes_on_several_methods": [{"methods": ["MACE-MPA-0 (a learned potential that was trained on PBE), at its own relaxed structure and not DFT's", "PET-MAD (a learned potential that was trained on r²SCAN), at its own relaxed structure and not DFT's", "PET-OMat (a learned potential that was trained on PBE), at its own relaxed structure and not DFT's", "PET-OMATPES (a learned potential that was trained on r²SCAN), at its own relaxed structure and not DFT's"], "note": "If its parts are held together only weakly, the volume can be far off, since the energy then changes little with the gaps between them and no potential has dispersion."}], "caution": "Some of these results are doubtful; see the notes after them.", "measured": [{"quantity": "volume", "value": 23.34, "conditions": "at an unlisted temperature", "source": "Kniep et al., Acta Crystallographica B, 1982; COD 9011236"}, {"quantity": "a", "value": 8.878, "conditions": "at an unlisted temperature", "source": "Kniep et al., Acta Crystallographica B, 1982; COD 9011236"}, {"quantity": "b", "value": 3.751, "conditions": "at an unlisted temperature", "source": "Kniep et al., Acta Crystallographica B, 1982; COD 9011236"}, {"quantity": "c", "value": 14.02, "conditions": "at an unlisted temperature", "source": "Kniep et al., Acta Crystallographica B, 1982; COD 9011236"}], "calculated": {"learned potentials": [{"method": "MACE-MPA-0 (a learned potential that was trained on PBE), at its own relaxed structure and not DFT's", "program": "UPET 0.3.1; MACE 0.3.16; ASE 3.30", "calculation": "a look by learned potentials", "values": {"volume": 25.3}, "minus_measured": {"volume": 1.96}, "vCPU_hours": 0.41, "longest_run": "The learned potentials MACE-MPA-0, PET-MAD, PET-OMat and PET-OMATPES, relaxation in each (32 atoms): 1.9 min on 4 vCPUs (AMD EPYC)", "time_is_shared_with": ["PET-MAD", "PET-OMATPES", "PET-OMat"]}, {"method": "PET-MAD (a learned potential that was trained on r²SCAN), at its own relaxed structure and not DFT's", "program": "UPET 0.3.1; MACE 0.3.16; ASE 3.30", "calculation": "a look by learned potentials", "values": {"volume": 24.65}, "minus_measured": {"volume": 1.31}, "vCPU_hours": 0.41, "longest_run": "The learned potentials MACE-MPA-0, PET-MAD, PET-OMat and PET-OMATPES, relaxation in each (32 atoms): 1.9 min on 4 vCPUs (AMD EPYC)", "time_is_shared_with": ["PET-OMATPES", "PET-OMat", "MACE-MPA-0"]}, {"method": "PET-OMat (a learned potential that was trained on PBE), at its own relaxed structure and not DFT's", "program": "UPET 0.3.1; MACE 0.3.16; ASE 3.30", "calculation": "a look by learned potentials", "values": {"volume": 25.43}, "minus_measured": {"volume": 2.09}, "vCPU_hours": 0.41, "longest_run": "The learned potentials MACE-MPA-0, PET-MAD, PET-OMat and PET-OMATPES, relaxation in each (32 atoms): 1.9 min on 4 vCPUs (AMD EPYC)", "time_is_shared_with": ["PET-MAD", "PET-OMATPES", "MACE-MPA-0"]}, {"method": "PET-OMATPES (a learned potential that was trained on r²SCAN), at its own relaxed structure and not DFT's", "program": "UPET 0.3.1; MACE 0.3.16; ASE 3.30", "calculation": "a look by learned potentials", "values": {"volume": 24.91}, "minus_measured": {"volume": 1.57}, "vCPU_hours": 0.41, "longest_run": "The learned potentials MACE-MPA-0, PET-MAD, PET-OMat and PET-OMATPES, relaxation in each (32 atoms): 1.9 min on 4 vCPUs (AMD EPYC)", "time_is_shared_with": ["PET-MAD", "PET-OMat", "MACE-MPA-0"]}], "the local density approximation": [{"method": "LDA", "program": "our DFT code", "values": {"volume": 21.99, "a": 8.606, "b": 3.754, "c": 13.613}, "minus_measured": {"volume": -1.35, "a": -0.272, "b": 0.003, "c": -0.407}, "volume_above_measured_percent": -5.8, "vCPU_hours": 0.3, "longest_run": "Our DFT code, LDA single point with band energies (20 atoms, 60 k-points, bands at 27 k-points): 26 s on 4 vCPUs (Intel Xeon)"}], "GGAs": [{"method": "AM05", "program": "VASP 6.6.1", "values": {"volume": 23.94, "a": 9.038, "b": 3.755, "c": 14.11}, "minus_measured": {"volume": 0.6, "a": 0.16, "b": 0.004, "c": 0.09}, "volume_above_measured_percent": 2.6}, {"method": "BLYP", "program": "our DFT code", "caution": "Some of these results are doubtful; see the notes after them.", "values": {"volume": 39.46, "a": 9.874, "b": 3.875, "c": 20.623}, "minus_measured": {"volume": 16.12, "a": 0.996, "b": 0.124, "c": 6.603}, "volume_above_measured_percent": 69.0, "vCPU_hours": 0.51, "longest_run": "Our DFT code, BLYP relaxation (20 atoms, 42 k-points, 26 steps): 57 s on 16 vCPUs (AMD EPYC)"}, {"method": "PBE", "program": "VASP 6.6.1", "values": {"volume": 25.52, "a": 9.299, "b": 3.799, "c": 14.445}, "minus_measured": {"volume": 2.18, "a": 0.421, "b": 0.048, "c": 0.425}, "volume_above_measured_percent": 9.3}, {"method": "PBE", "program": "our DFT code", "values": {"volume": 25.56, "a": 9.305, "b": 3.801, "c": 14.456}, "minus_measured": {"volume": 2.22, "a": 0.427, "b": 0.05, "c": 0.436}, "volume_above_measured_percent": 9.5, "vCPU_hours": 0.24, "longest_run": "Our DFT code, PBE single point (20 atoms, 20 k-points, spin-polarised): 33 s on 4 vCPUs (Intel Xeon)"}, {"method": "PBEsol", "program": "our DFT code", "values": {"volume": 22.92, "a": 8.798, "b": 3.769, "c": 13.819}, "minus_measured": {"volume": -0.42, "a": -0.08, "b": 0.018, "c": -0.201}, "volume_above_measured_percent": -1.8, "vCPU_hours": 0.22, "longest_run": "Our DFT code, PBEsol single point with band energies (20 atoms, 48 k-points, bands at 32 k-points): 27 s on 4 vCPUs (Intel Xeon)"}, {"method": "PBEsol", "program": "VASP 6.6.1", "values": {"volume": 22.92, "a": 8.798, "b": 3.768, "c": 13.823}, "minus_measured": {"volume": -0.42, "a": -0.08, "b": 0.017, "c": -0.197}, "volume_above_measured_percent": -1.8}, {"method": "revPBE", "program": "our DFT code", "caution": "Some of these results are doubtful; see the notes after them.", "values": {"volume": 38.46}, "minus_measured": {"volume": 15.12}, "volume_above_measured_percent": 64.8, "vCPU_hours": 0.34, "longest_run": "Our DFT code, revPBE single point (20 atoms, 20 k-points, spin-polarised): 36 s on 4 vCPUs (Intel Xeon)"}, {"method": "RPBE", "program": "our DFT code", "caution": "Some of these results are doubtful; see the notes after them.", "values": {"volume": 36.62}, "minus_measured": {"volume": 13.28}, "volume_above_measured_percent": 56.9, "vCPU_hours": 0.38, "longest_run": "Our DFT code, RPBE single point (20 atoms, 20 k-points, spin-polarised): 35 s on 4 vCPUs (Intel Xeon)"}], "GGAs with dispersion forces": [{"method": "BEEF-vdW", "program": "VASP 6.6.1", "values": {"volume": 26.1, "a": 9.321, "b": 3.82, "c": 14.661}, "minus_measured": {"volume": 2.76, "a": 0.443, "b": 0.069, "c": 0.641}, "volume_above_measured_percent": 11.8}, {"method": "optB86b-vdW", "program": "VASP 6.6.1", "values": {"volume": 23.53, "a": 8.868, "b": 3.795, "c": 13.982}, "minus_measured": {"volume": 0.19, "a": -0.01, "b": 0.044, "c": -0.038}, "volume_above_measured_percent": 0.8}, {"method": "optB88-vdW", "program": "VASP 6.6.1", "values": {"volume": 24.23, "a": 9, "b": 3.821, "c": 14.091}, "minus_measured": {"volume": 0.89, "a": 0.122, "b": 0.07, "c": 0.071}, "volume_above_measured_percent": 3.8}, {"method": "PBE+D3", "program": "our DFT code", "values": {"volume": 22.98, "a": 8.788, "b": 3.785, "c": 13.818}, "minus_measured": {"volume": -0.36, "a": -0.09, "b": 0.034, "c": -0.202}, "volume_above_measured_percent": -1.6, "vCPU_hours": 0.38, "longest_run": "Our DFT code, PBE+D3 single point with band energies (20 atoms, 48 k-points, bands at 88 k-points): 37 s on 16 vCPUs (Intel Xeon)"}, {"method": "rev-vdW-DF2", "program": "VASP 6.6.1", "values": {"volume": 23.66, "a": 8.886, "b": 3.801, "c": 14.008}, "minus_measured": {"volume": 0.32, "a": 0.008, "b": 0.05, "c": -0.012}, "volume_above_measured_percent": 1.4}, {"method": "revPBE+D3", "program": "our DFT code", "values": {"volume": 22.21, "a": 8.589, "b": 3.774, "c": 13.704}, "minus_measured": {"volume": -1.13, "a": -0.289, "b": 0.023, "c": -0.316}, "volume_above_measured_percent": -4.9, "vCPU_hours": 0.36, "longest_run": "Our DFT code, revPBE+D3 single point (20 atoms, 20 k-points, spin-polarised): 36 s on 4 vCPUs (Intel Xeon)"}, {"method": "rVV10", "program": "VASP 6.6.1", "values": {"volume": 24.49, "a": 9.025, "b": 3.856, "c": 14.077}, "minus_measured": {"volume": 1.15, "a": 0.147, "b": 0.105, "c": 0.057}, "volume_above_measured_percent": 4.9}, {"method": "vdW-DF-cx", "program": "VASP 6.6.1", "values": {"volume": 22.94, "a": 8.748, "b": 3.78, "c": 13.875}, "minus_measured": {"volume": -0.4, "a": -0.13, "b": 0.029, "c": -0.145}, "volume_above_measured_percent": -1.7}, {"method": "vdW-DF2", "program": "VASP 6.6.1", "values": {"volume": 27.29, "a": 9.474, "b": 3.943, "c": 14.611}, "minus_measured": {"volume": 3.95, "a": 0.596, "b": 0.192, "c": 0.591}, "volume_above_measured_percent": 16.9}, {"method": "vdW-DF3-opt2", "program": "VASP 6.6.1", "values": {"volume": 23.42, "a": 8.833, "b": 3.798, "c": 13.962}, "minus_measured": {"volume": 0.08, "a": -0.045, "b": 0.047, "c": -0.058}, "volume_above_measured_percent": 0.3}], "meta-GGAs": [{"method": "LAK", "program": "VASP 6.6.1", "values": {"volume": 26.34, "a": 9.375, "b": 3.814, "c": 14.736}, "minus_measured": {"volume": 3.0, "a": 0.497, "b": 0.063, "c": 0.716}, "volume_above_measured_percent": 12.8}, {"method": "MS2", "program": "VASP 6.6.1", "values": {"volume": 24.21, "a": 9.041, "b": 3.793, "c": 14.122}, "minus_measured": {"volume": 0.87, "a": 0.163, "b": 0.042, "c": 0.102}, "volume_above_measured_percent": 3.7}, {"method": "OFR2", "program": "VASP 6.6.1", "values": {"volume": 23.67, "a": 8.979, "b": 3.754, "c": 14.048}, "minus_measured": {"volume": 0.33, "a": 0.101, "b": 0.003, "c": 0.028}, "volume_above_measured_percent": 1.4}, {"method": "r²SCAN", "program": "our DFT code", "values": {"volume": 24.89, "a": 9.184, "b": 3.759, "c": 14.419}, "minus_measured": {"volume": 1.55, "a": 0.306, "b": 0.008, "c": 0.399}, "volume_above_measured_percent": 6.6, "vCPU_hours": 0.24, "longest_run": "Our DFT code, r²SCAN single point with band energies (20 atoms, 20 k-points, bands at 12 k-points): 17 s on 4 vCPUs (Intel Xeon)"}, {"method": "r²SCAN", "program": "VASP 6.6.1", "values": {"volume": 24.86, "a": 9.175, "b": 3.762, "c": 14.406}, "minus_measured": {"volume": 1.52, "a": 0.297, "b": 0.011, "c": 0.386}, "volume_above_measured_percent": 6.5}, {"method": "r²SCAN", "program": "ABINIT 10.8.3", "values": {"volume": 24.85, "a": 9.182, "b": 3.762, "c": 14.39}, "minus_measured": {"volume": 1.51, "a": 0.304, "b": 0.011, "c": 0.37}, "volume_above_measured_percent": 6.5}, {"method": "r²SCAN+D3", "program": "our DFT code", "values": {"volume": 23.75, "a": 8.993, "b": 3.754, "c": 14.067}, "minus_measured": {"volume": 0.41, "a": 0.115, "b": 0.003, "c": 0.047}, "volume_above_measured_percent": 1.7, "vCPU_hours": 0.44, "longest_run": "Our DFT code, r²SCAN+D3 single point (20 atoms, 20 k-points, spin-polarised): 40 s on 4 vCPUs (Intel Xeon)"}, {"method": "r²SCAN+D4", "program": "our DFT code", "values": {"volume": 24.28, "a": 9.013, "b": 3.764, "c": 14.313}, "minus_measured": {"volume": 0.94, "a": 0.135, "b": 0.013, "c": 0.293}, "volume_above_measured_percent": 4.0, "vCPU_hours": 0.46, "longest_run": "Our DFT code, r²SCAN+D4 single point with band energies (20 atoms, 48 k-points, bands at 85 k-points): 41 s on 16 vCPUs (Intel Xeon)"}, {"method": "r²SCAN+rVV10", "program": "our DFT code", "values": {"volume": 23.75, "a": 8.974, "b": 3.758, "c": 14.084}, "minus_measured": {"volume": 0.41, "a": 0.096, "b": 0.007, "c": 0.064}, "volume_above_measured_percent": 1.7, "vCPU_hours": 0.41, "longest_run": "Our DFT code, r²SCAN+rVV10 single point (20 atoms, 20 k-points, spin-polarised): 17 s on 4 vCPUs (AMD EPYC)"}, {"method": "SCAN", "program": "VASP 6.6.1", "values": {"volume": 24.48, "a": 9.108, "b": 3.758, "c": 14.303}, "minus_measured": {"volume": 1.14, "a": 0.23, "b": 0.007, "c": 0.283}, "volume_above_measured_percent": 4.9}], "hybrid functionals": [{"method": "B3LYP", "program": "our DFT code", "caution": "Some of these results are doubtful; see the notes after them.", "values": {"volume": 29.29, "a": 9.8, "b": 3.818, "c": 15.653}, "minus_measured": {"volume": 5.95, "a": 0.922, "b": 0.067, "c": 1.633}, "volume_above_measured_percent": 25.5, "vCPU_hours": 1.5, "longest_run": "Our DFT code, B3LYP relaxation (20 atoms, 10 k-points, 6 steps): 1.8 min on 16 vCPUs (Intel Xeon)"}, {"method": "HSE06", "program": "our DFT code", "values": {"volume": 25.3, "a": 9.245, "b": 3.745, "c": 14.613}, "minus_measured": {"volume": 1.96, "a": 0.367, "b": -0.006, "c": 0.593}, "volume_above_measured_percent": 8.4, "vCPU_hours": 0.99, "longest_run": "Our DFT code, HSE06 relaxation (20 atoms, 12 k-points, 8 steps): 62 s on 16 vCPUs (AMD EPYC)"}, {"method": "HSE06", "program": "VASP 6.6.1", "values": {"volume": 25.28, "a": 9.253, "b": 3.748, "c": 14.579}, "minus_measured": {"volume": 1.94, "a": 0.375, "b": -0.003, "c": 0.559}, "volume_above_measured_percent": 8.3}, {"method": "HSE06+D3", "program": "our DFT code", "values": {"volume": 22.3, "a": 8.706, "b": 3.732, "c": 13.726}, "minus_measured": {"volume": -1.04, "a": -0.172, "b": -0.019, "c": -0.294}, "volume_above_measured_percent": -4.5, "vCPU_hours": 1.6, "longest_run": "Our DFT code, HSE06+D3 relaxation (20 atoms, 24 k-points, 8 steps): 1.9 min on 32 vCPUs (Intel Xeon)"}, {"method": "HSEsol", "program": "our DFT code", "values": {"volume": 23.27, "a": 8.894, "b": 3.733, "c": 14.02}, "minus_measured": {"volume": -0.07, "a": 0.016, "b": -0.018, "c": 0.0}, "volume_above_measured_percent": -0.3, "vCPU_hours": 3.0, "longest_run": "Our DFT code, HSEsol relaxation (20 atoms, 12 k-points, 8 steps): 7.6 min on 16 vCPUs (AMD EPYC)"}, {"method": "PBE0", "program": "our DFT code", "values": {"volume": 25.24, "a": 9.223, "b": 3.742, "c": 14.625}, "minus_measured": {"volume": 1.9, "a": 0.345, "b": -0.009, "c": 0.605}, "volume_above_measured_percent": 8.1, "vCPU_hours": 0.97, "longest_run": "Our DFT code, PBE0 relaxation (20 atoms, 12 k-points, 8 steps): 77 s on 16 vCPUs (AMD EPYC)"}, {"method": "r²SCAN0", "program": "our DFT code", "values": {"volume": 24.88, "a": 9.161, "b": 3.727, "c": 14.575}, "minus_measured": {"volume": 1.54, "a": 0.283, "b": -0.024, "c": 0.555}, "volume_above_measured_percent": 6.6, "vCPU_hours": 1.1, "longest_run": "Our DFT code, r²SCAN0 relaxation (20 atoms, 12 k-points, 7 steps): 2.2 min on 16 vCPUs (Intel Xeon)"}, {"method": "r²SCANh", "program": "our DFT code", "values": {"volume": 24.88, "a": 9.166, "b": 3.747, "c": 14.485}, "minus_measured": {"volume": 1.54, "a": 0.288, "b": -0.004, "c": 0.465}, "volume_above_measured_percent": 6.6, "vCPU_hours": 0.75, "longest_run": "Our DFT code, r²SCANh relaxation (20 atoms, 12 k-points, 6 steps): 55 s on 16 vCPUs (AMD EPYC)"}]}, "without_a_value": [{"methods": ["revTPSS in VASP"], "why": "Our set-up doesn't run it."}, {"methods": ["r²SCAN-L in VASP"], "why": "Our set-up doesn't run it."}], "notes_on_the_results": {"notes_on_several_methods": [{"methods": ["BLYP", "revPBE", "RPBE", "B3LYP"], "note": "Its relaxation moved far from the starting structure, so its bonding may differ from the real crystal's."}, {"methods": ["BLYP", "revPBE", "RPBE", "B3LYP"], "note": "Its layers, chains or molecules are all but unbound in this functional, so its volume probably depends on where the relaxation stopped."}]}}